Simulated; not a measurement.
{"formula": "Bi", "space_group": "R-3m", "property": "cell", "units": {"volume": "Å³ per atom", "a": "Å", "c": "Å"}, "notes": ["The measured volume is a single paper's, mostly at room temperature, and other papers' can differ from it by 1 or 2%.", "A calculated cell leaves out zero-point and thermal expansion, unless its method names them.", "The starting structure is a measured one from the Crystallography Open Database, with 2 atoms in the primitive cell.", "A method without structure_from relaxed the crystal itself. Its time sums all of its runs on this crystal, with any search of magnetic orders. A method with structure_from starts from that ground state, whose runs its time leaves out, and so does one with relaxed_again_from, which then relaxes the crystal by its own method. Runs on elements and free atoms, which many crystals share, are mostly left out too. Machines differ, so like runs' times can differ severalfold. K-points are counted before symmetry."], "measured": [{"quantity": "volume", "value": 35.38, "conditions": "at 298 K", "source": "Schiferl and Barrett, Journal of Applied Crystallography, 1969; COD 9009658"}, {"quantity": "a", "value": 4.546, "conditions": "at 298 K", "source": "Schiferl and Barrett, Journal of Applied Crystallography, 1969; COD 9009658"}, {"quantity": "c", "value": 11.862, "conditions": "at 298 K", "source": "Schiferl and Barrett, Journal of Applied Crystallography, 1969; COD 9009658"}], "calculated": {"the local density approximation": [{"method": "LDA", "program": "our DFT code", "values": {"volume": 33.49, "a": 4.493, "c": 11.491}, "minus_measured": {"volume": -1.89, "a": -0.053, "c": -0.371}, "volume_above_measured_percent": -5.4, "vCPU_hours": 0.078, "longest_run": "Our DFT code, LDA relaxation (2 atoms, 11×11×11 k-mesh, 7 steps): 22 s on 4 vCPUs (Intel Xeon)"}], "GGAs": [{"method": "AM05", "program": "VASP 6.6.1", "values": {"volume": 34.72, "a": 4.538, "c": 11.681}, "minus_measured": {"volume": -0.66, "a": -0.008, "c": -0.181}, "volume_above_measured_percent": -1.9}, {"method": "BLYP", "program": "our DFT code", "values": {"volume": 42.74, "a": 4.633, "c": 13.793}, "minus_measured": {"volume": 7.36, "a": 0.087, "c": 1.931}, "volume_above_measured_percent": 20.8, "vCPU_hours": 0.1, "longest_run": "Our DFT code, BLYP relaxation (2 atoms, 14×14×14 k-mesh, 7 steps): 32 s on 4 vCPUs (AMD EPYC)"}, {"method": "PBE", "program": "our DFT code", "values": {"volume": 36.93, "a": 4.581, "c": 12.191}, "minus_measured": {"volume": 1.55, "a": 0.035, "c": 0.329}, "volume_above_measured_percent": 4.4, "vCPU_hours": 0.057, "longest_run": "Our DFT code, PBE relaxation (2 atoms, 15×15×15 k-mesh, 6 steps): 13 s on 4 vCPUs (AMD EPYC)"}, {"method": "PBEsol", "program": "our DFT code", "values": {"volume": 34.42, "a": 4.525, "c": 11.645}, "minus_measured": {"volume": -0.96, "a": -0.021, "c": -0.217}, "volume_above_measured_percent": -2.7, "vCPU_hours": 0.06, "longest_run": "Our DFT code, PBEsol relaxation (2 atoms, 15×15×15 k-mesh, 5 steps): 18 s on 4 vCPUs (Intel Xeon)"}, {"method": "revPBE", "program": "our DFT code", "values": {"volume": 38.4, "a": 4.595, "c": 12.598}, "minus_measured": {"volume": 3.02, "a": 0.049, "c": 0.736}, "volume_above_measured_percent": 8.5, "vCPU_hours": 0.099, "longest_run": "Our DFT code, revPBE relaxation (2 atoms, 15×15×15 k-mesh, 6 steps): 46 s on 4 vCPUs (Intel Xeon)"}, {"method": "RPBE", "program": "our DFT code", "values": {"volume": 39.16, "a": 4.598, "c": 12.833}, "minus_measured": {"volume": 3.78, "a": 0.052, "c": 0.971}, "volume_above_measured_percent": 10.7, "vCPU_hours": 0.081, "longest_run": "Our DFT code, RPBE relaxation (2 atoms, 15×15×15 k-mesh, 6 steps): 29 s on 4 vCPUs (AMD EPYC)"}], "GGAs with dispersion forces": [{"method": "BEEF-vdW", "program": "VASP 6.6.1", "values": {"volume": 38.87, "a": 4.624, "c": 12.593}, "minus_measured": {"volume": 3.49, "a": 0.078, "c": 0.731}, "volume_above_measured_percent": 9.8}, {"method": "optB86b-vdW", "program": "VASP 6.6.1", "values": {"volume": 35.36, "a": 4.563, "c": 11.765}, "minus_measured": {"volume": -0.02, "a": 0.017, "c": -0.097}, "volume_above_measured_percent": -0.1}, {"method": "optB88-vdW", "program": "VASP 6.6.1", "values": {"volume": 36.5, "a": 4.587, "c": 12.017}, "minus_measured": {"volume": 1.12, "a": 0.041, "c": 0.155}, "volume_above_measured_percent": 3.1}, {"method": "PBE+D3", "program": "our DFT code", "values": {"volume": 34.57, "a": 4.533, "c": 11.653}, "minus_measured": {"volume": -0.81, "a": -0.013, "c": -0.209}, "volume_above_measured_percent": -2.3, "vCPU_hours": 0.12, "longest_run": "Our DFT code, PBE+D3 relaxation (2 atoms, 15×15×15 k-mesh, 6 steps): 46 s on 4 vCPUs (Intel Xeon)"}, {"method": "rev-vdW-DF2", "program": "VASP 6.6.1", "values": {"volume": 35.82, "a": 4.571, "c": 11.877}, "minus_measured": {"volume": 0.44, "a": 0.025, "c": 0.015}, "volume_above_measured_percent": 1.2}, {"method": "revPBE+D3", "program": "our DFT code", "values": {"volume": 33.82, "a": 4.513, "c": 11.506}, "minus_measured": {"volume": -1.56, "a": -0.033, "c": -0.356}, "volume_above_measured_percent": -4.4, "vCPU_hours": 0.08, "longest_run": "Our DFT code, revPBE+D3 relaxation (2 atoms, 11×11×11 k-mesh, 10 steps): 21 s on 4 vCPUs (AMD EPYC)"}, {"method": "rVV10", "program": "VASP 6.6.1", "values": {"volume": 37.38, "a": 4.632, "c": 12.072}, "minus_measured": {"volume": 2.0, "a": 0.086, "c": 0.21}, "volume_above_measured_percent": 5.7}, {"method": "vdW-DF-cx", "program": "VASP 6.6.1", "values": {"volume": 34.54, "a": 4.541, "c": 11.607}, "minus_measured": {"volume": -0.84, "a": -0.005, "c": -0.255}, "volume_above_measured_percent": -2.4}, {"method": "vdW-DF2", "program": "VASP 6.6.1", "values": {"volume": 42.17, "a": 4.711, "c": 13.163}, "minus_measured": {"volume": 6.79, "a": 0.165, "c": 1.301}, "volume_above_measured_percent": 19.2}, {"method": "vdW-DF3-opt2", "program": "VASP 6.6.1", "values": {"volume": 35.62, "a": 4.566, "c": 11.836}, "minus_measured": {"volume": 0.24, "a": 0.02, "c": -0.026}, "volume_above_measured_percent": 0.7}], "meta-GGAs": [{"method": "LAK", "program": "VASP 6.6.1", "values": {"volume": 42.47, "a": 4.62, "c": 13.785}, "minus_measured": {"volume": 7.09, "a": 0.074, "c": 1.923}, "volume_above_measured_percent": 20.0}, {"method": "MS2", "program": "VASP 6.6.1", "values": {"volume": 34.03, "a": 4.53, "c": 11.49}, "minus_measured": {"volume": -1.35, "a": -0.016, "c": -0.372}, "volume_above_measured_percent": -3.8}, {"method": "OFR2", "program": "VASP 6.6.1", "values": {"volume": 34.64, "a": 4.52, "c": 11.746}, "minus_measured": {"volume": -0.74, "a": -0.026, "c": -0.116}, "volume_above_measured_percent": -2.1}, {"method": "revTPSS", "program": "VASP 6.6.1", "values": {"volume": 34.76, "a": 4.543, "c": 11.672}, "minus_measured": {"volume": -0.62, "a": -0.003, "c": -0.19}, "volume_above_measured_percent": -1.8}, {"method": "r²SCAN", "program": "our DFT code", "values": {"volume": 36.8, "a": 4.531, "c": 12.421}, "minus_measured": {"volume": 1.42, "a": -0.015, "c": 0.559}, "volume_above_measured_percent": 4.0, "vCPU_hours": 0.1, "longest_run": "Our DFT code, r²SCAN relaxation (2 atoms, 15×15×15 k-mesh, 6 steps): 12 s on 16 vCPUs (Intel Xeon)"}, {"method": "r²SCAN", "program": "VASP 6.6.1", "values": {"volume": 36.58, "a": 4.543, "c": 12.282}, "minus_measured": {"volume": 1.2, "a": -0.003, "c": 0.42}, "volume_above_measured_percent": 3.4}, {"method": "r²SCAN+D3", "program": "our DFT code", "values": {"volume": 35.55, "a": 4.515, "c": 12.082}, "minus_measured": {"volume": 0.17, "a": -0.031, "c": 0.22}, "volume_above_measured_percent": 0.5, "vCPU_hours": 0.25, "longest_run": "Our DFT code, r²SCAN+D3 relaxation (2 atoms, 15×15×15 k-mesh, 6 steps): 40 s on 16 vCPUs (Intel Xeon)"}, {"method": "r²SCAN+D4", "program": "our DFT code", "values": {"volume": 35.93, "a": 4.521, "c": 12.18}, "minus_measured": {"volume": 0.55, "a": -0.025, "c": 0.318}, "volume_above_measured_percent": 1.5, "vCPU_hours": 0.13, "longest_run": "Our DFT code, r²SCAN+D4 relaxation (2 atoms, 11×11×11 k-mesh, 9 steps): 31 s on 4 vCPUs (AMD EPYC)"}, {"method": "r²SCAN+rVV10", "program": "our DFT code", "values": {"volume": 35.5, "a": 4.52, "c": 12.042}, "minus_measured": {"volume": 0.12, "a": -0.026, "c": 0.18}, "volume_above_measured_percent": 0.3, "vCPU_hours": 0.13, "longest_run": "Our DFT code, r²SCAN+rVV10 relaxation (2 atoms, 15×15×15 k-mesh, 6 steps): 11 s on 16 vCPUs (Intel Xeon)"}, {"method": "SCAN", "program": "VASP 6.6.1", "values": {"volume": 34.72, "a": 4.55, "c": 11.621}, "minus_measured": {"volume": -0.66, "a": 0.004, "c": -0.241}, "volume_above_measured_percent": -1.9}], "hybrid functionals": [{"method": "B3LYP", "program": "our DFT code", "values": {"volume": 41.97, "a": 4.534, "c": 14.143}, "minus_measured": {"volume": 6.59, "a": -0.012, "c": 2.281}, "volume_above_measured_percent": 18.6, "vCPU_hours": 6.3, "longest_run": "Our DFT code, B3LYP relaxation (2 atoms, 9×9×9 k-mesh, 12 steps): 15 min on 16 vCPUs (Intel Xeon)"}, {"method": "HSE06", "program": "our DFT code", "values": {"volume": 35.96, "a": 4.515, "c": 12.221}, "minus_measured": {"volume": 0.58, "a": -0.031, "c": 0.359}, "volume_above_measured_percent": 1.6, "vCPU_hours": 1.6, "longest_run": "Our DFT code, HSE06 relaxation (2 atoms, 9×9×9 k-mesh, 7 steps): 5.3 min on 16 vCPUs (Intel Xeon)"}, {"method": "HSE06+D3", "program": "our DFT code", "values": {"volume": 33.04, "a": 4.457, "c": 11.524}, "minus_measured": {"volume": -2.34, "a": -0.089, "c": -0.338}, "volume_above_measured_percent": -6.6, "vCPU_hours": 1.1, "longest_run": "Our DFT code, HSE06+D3 relaxation (2 atoms, 9×9×9 k-mesh, 7 steps): 2.9 min on 16 vCPUs (AMD EPYC)"}, {"method": "HSEsol", "program": "our DFT code", "values": {"volume": 34.41, "a": 4.487, "c": 11.841}, "minus_measured": {"volume": -0.97, "a": -0.059, "c": -0.021}, "volume_above_measured_percent": -2.7, "vCPU_hours": 1.4, "longest_run": "Our DFT code, HSEsol relaxation (2 atoms, 9×9×9 k-mesh, 7 steps): 3.4 min on 16 vCPUs (AMD EPYC)"}, {"method": "PBE0", "program": "our DFT code", "values": {"volume": 36.24, "a": 4.504, "c": 12.381}, "minus_measured": {"volume": 0.86, "a": -0.042, "c": 0.519}, "volume_above_measured_percent": 2.4, "vCPU_hours": 0.49, "longest_run": "Our DFT code, PBE0 relaxation (2 atoms, 9×9×9 k-mesh, 6 steps): 66 s on 16 vCPUs (Intel Xeon)"}, {"method": "r²SCAN0", "program": "our DFT code", "values": {"volume": 36.74, "a": 4.463, "c": 12.779}, "minus_measured": {"volume": 1.36, "a": -0.083, "c": 0.917}, "volume_above_measured_percent": 3.8, "vCPU_hours": 1.6, "longest_run": "Our DFT code, r²SCAN0 relaxation (2 atoms, 9×9×9 k-mesh, 9 steps): 5.4 min on 16 vCPUs (Intel Xeon)"}, {"method": "r²SCANh", "program": "our DFT code", "values": {"volume": 36.69, "a": 4.506, "c": 12.517}, "minus_measured": {"volume": 1.31, "a": -0.04, "c": 0.655}, "volume_above_measured_percent": 3.7, "vCPU_hours": 2.1, "longest_run": "Our DFT code, r²SCANh relaxation (2 atoms, 9×9×9 k-mesh, 7 steps): 7.5 min on 16 vCPUs (Intel Xeon)"}]}}